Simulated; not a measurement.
{"formula": "Mg2Si", "space_group": "Fm-3m", "property": "slope of the gap with temperature", "units": {"slope of the gap with temperature": "meV/K"}, "notes": ["The starting structure is a measured one from the Crystallography Open Database, with 3 atoms in the primitive cell.", "A method without structure_from relaxed the crystal itself. Its time sums all of its runs on this crystal, with any search of magnetic orders. A method with structure_from starts from that ground state, whose runs its time leaves out, and so does one with relaxed_again_from, which then relaxes the crystal by its own method. Runs on elements and free atoms, which many crystals share, are mostly left out too. Machines differ, so like runs' times can differ severalfold. K-points are counted before symmetry."], "measured": [{"quantity": "slope of the gap with temperature", "value": -0.5, "conditions": "roughly, from 90 to 370 K, by infrared absorption, on a single crystal", "source": "Koenig et al., Journal of Physics and Chemistry of Solids, 1961"}], "calculated": {"with the shift by vibrations": [{"method": "r²SCAN's harmonic phonons, and in part a learned potential's expansion of a structure that it relaxed and DFT didn't", "program": "VASP 6.6.1; our DFT code; the learned potential PET-OMAD; the learned potential PET-MAD", "structure_from": "r²SCAN", "calculation": "the gap with temperature", "values": {"slope of the gap with temperature": -0.122}, "minus_measured": {"slope of the gap with temperature": 0.378}, "vCPU_hours": 2.7, "longest_run": "VASP, r²SCAN Allen–Heine–Cardona gap renormalisation with its ground state and finite-displacement supercells (48 atoms, 1 k-point, 28×28×28 interpolated q-mesh of the 3-atom cell): 9.5 min on 16 vCPUs (Intel Xeon)"}]}}